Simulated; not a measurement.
{"formula": "GeS2", "space_group": "P2_1/c", "property": "cell", "units": {"volume": "Å³ per atom", "a": "Å", "b": "Å", "c": "Å", "β": "degrees"}, "notes": ["The measured volume is a single paper's, mostly at room temperature, and other papers' can differ from it by 1 or 2%.", "A calculated cell leaves out zero-point and thermal expansion, unless its method names them.", "The starting structure is a measured one from the Crystallography Open Database, with 48 atoms in the primitive cell.", "The measured cell has been carried to the calculated one's setting, which needn't be its paper's.", "A method without structure_from relaxed the crystal itself. Its time sums all of its runs on this crystal, with any search of magnetic orders. A method with structure_from starts from that ground state, whose runs its time leaves out, and so does one with relaxed_again_from, which then relaxes the crystal by its own method. Runs on elements and free atoms, which many crystals share, are mostly left out too. Machines differ, so like runs' times can differ severalfold. K-points are counted before symmetry."], "caution": "Some of these results are doubtful; see the notes after them.", "measured": [{"quantity": "volume", "value": 25.77, "conditions": "at an unlisted temperature", "source": "Dittmar and Schäfer, Acta Crystallographica B 31, 2060, 1975; COD 2106673"}, {"quantity": "a", "value": 6.72, "conditions": "at an unlisted temperature", "source": "Dittmar and Schäfer, Acta Crystallographica B 31, 2060, 1975; COD 2106673"}, {"quantity": "b", "value": 16.101, "conditions": "at an unlisted temperature", "source": "Dittmar and Schäfer, Acta Crystallographica B 31, 2060, 1975; COD 2106673"}, {"quantity": "c", "value": 11.436, "conditions": "at an unlisted temperature", "source": "Dittmar and Schäfer, Acta Crystallographica B 31, 2060, 1975; COD 2106673"}, {"quantity": "β", "value": 90.88, "conditions": "at an unlisted temperature", "source": "Dittmar and Schäfer, Acta Crystallographica B 31, 2060, 1975; COD 2106673"}], "calculated": {"the local density approximation": [{"method": "LDA", "program": "our DFT code", "values": {"volume": 24.13, "a": 6.619, "b": 15.979, "c": 10.953, "β": 91.05}, "minus_measured": {"volume": -1.64, "a": -0.101, "b": -0.122, "c": -0.483, "β": 0.17}, "volume_above_measured_percent": -6.4, "vCPU_hours": 0.84, "longest_run": "Our DFT code, LDA single point with band energies (48 atoms, 12 k-points, bands at 34 k-points): 34 s on 16 vCPUs (Intel Xeon)"}], "GGAs": [{"method": "AM05", "program": "VASP 6.6.1", "caution": "Some of these results are doubtful; see the notes after them.", "values": {"volume": 41.02}, "minus_measured": {"volume": 15.25}, "volume_above_measured_percent": 59.1}, {"method": "BLYP", "program": "our DFT code", "caution": "Some of these results are doubtful; see the notes after them.", "values": {"volume": 60.68}, "minus_measured": {"volume": 34.91}, "volume_above_measured_percent": 135.4, "vCPU_hours": 2.9, "longest_run": "Our DFT code, BLYP relaxation (48 atoms, 8 k-points, 27 steps): 3.3 min on 16 vCPUs (Intel Xeon)"}, {"method": "PBE", "program": "VASP 6.6.1", "caution": "Some of these results are doubtful; see the notes after them.", "values": {"volume": 31.77, "a": 6.882, "b": 16.602, "c": 13.352, "β": 91.58}, "minus_measured": {"volume": 6.0, "a": 0.162, "b": 0.501, "c": 1.916, "β": 0.7}, "volume_above_measured_percent": 23.3}, {"method": "PBE", "program": "our DFT code", "caution": "Some of these results are doubtful; see the notes after them.", "values": {"volume": 32.06, "a": 6.883, "b": 16.605, "c": 13.477, "β": 92.44}, "minus_measured": {"volume": 6.29, "a": 0.163, "b": 0.504, "c": 2.041, "β": 1.56}, "volume_above_measured_percent": 24.4, "vCPU_hours": 1.2, "longest_run": "Our DFT code, PBE relaxation (48 atoms, 6 k-points, 11 steps): 63 s on 16 vCPUs (Intel Xeon)"}, {"method": "PBEsol", "program": "our DFT code", "values": {"volume": 26.94, "a": 6.738, "b": 16.217, "c": 11.837, "β": 90.97}, "minus_measured": {"volume": 1.17, "a": 0.018, "b": 0.116, "c": 0.401, "β": 0.09}, "volume_above_measured_percent": 4.5, "vCPU_hours": 0.73, "longest_run": "Our DFT code, PBEsol relaxation (48 atoms, 8 k-points, 10 steps): 36 s on 16 vCPUs (AMD EPYC)"}, {"method": "PBEsol", "program": "VASP 6.6.1", "values": {"volume": 26.86, "a": 6.736, "b": 16.211, "c": 11.806, "β": 90.95}, "minus_measured": {"volume": 1.09, "a": 0.016, "b": 0.11, "c": 0.37, "β": 0.07}, "volume_above_measured_percent": 4.2}, {"method": "revPBE", "program": "our DFT code", "caution": "Some of these results are doubtful; see the notes after them.", "values": {"volume": 40.96, "a": 6.983, "b": 16.961, "c": 16.628, "β": 93.39}, "minus_measured": {"volume": 15.19, "a": 0.263, "b": 0.86, "c": 5.192, "β": 2.51}, "volume_above_measured_percent": 58.9, "vCPU_hours": 1.6, "longest_run": "Our DFT code, revPBE relaxation (48 atoms, 8 k-points, 19 steps): 96 s on 16 vCPUs (AMD EPYC)"}, {"method": "RPBE", "program": "our DFT code", "caution": "Some of these results are doubtful; see the notes after them.", "values": {"volume": 37.01}, "minus_measured": {"volume": 11.24}, "volume_above_measured_percent": 43.6, "vCPU_hours": 1.7, "longest_run": "Our DFT code, RPBE relaxation (48 atoms, 6 k-points, 15 steps): 72 s on 16 vCPUs (Intel Xeon)"}], "GGAs with dispersion forces": [{"method": "BEEF-vdW", "program": "VASP 6.6.1", "values": {"volume": 29.14, "a": 6.899, "b": 16.546, "c": 12.258, "β": 91.22}, "minus_measured": {"volume": 3.37, "a": 0.179, "b": 0.445, "c": 0.822, "β": 0.34}, "volume_above_measured_percent": 13.1}, {"method": "optB86b-vdW", "program": "VASP 6.6.1", "values": {"volume": 25.67, "a": 6.736, "b": 16.18, "c": 11.307, "β": 90.86}, "minus_measured": {"volume": -0.1, "a": 0.016, "b": 0.079, "c": -0.129, "β": -0.02}, "volume_above_measured_percent": -0.4}, {"method": "optB88-vdW", "program": "VASP 6.6.1", "values": {"volume": 26.05, "a": 6.778, "b": 16.283, "c": 11.332, "β": 90.98}, "minus_measured": {"volume": 0.28, "a": 0.058, "b": 0.182, "c": -0.104, "β": 0.1}, "volume_above_measured_percent": 1.1}, {"method": "PBE+D3", "program": "our DFT code", "values": {"volume": 25.47, "a": 6.723, "b": 16.133, "c": 11.272, "β": 90.97}, "minus_measured": {"volume": -0.3, "a": 0.003, "b": 0.032, "c": -0.164, "β": 0.09}, "volume_above_measured_percent": -1.2, "vCPU_hours": 0.83, "longest_run": "Our DFT code, PBE+D3 relaxation (48 atoms, 8 k-points, 8 steps): 30 s on 16 vCPUs (Intel Xeon)"}, {"method": "rev-vdW-DF2", "program": "VASP 6.6.1", "values": {"volume": 25.85, "a": 6.748, "b": 16.219, "c": 11.337, "β": 90.93}, "minus_measured": {"volume": 0.08, "a": 0.028, "b": 0.118, "c": -0.099, "β": 0.05}, "volume_above_measured_percent": 0.3}, {"method": "revPBE+D3", "program": "our DFT code", "values": {"volume": 24.28, "a": 6.647, "b": 16.001, "c": 10.959, "β": 90.99}, "minus_measured": {"volume": -1.49, "a": -0.073, "b": -0.1, "c": -0.477, "β": 0.11}, "volume_above_measured_percent": -5.8, "vCPU_hours": 0.85, "longest_run": "Our DFT code, revPBE+D3 relaxation (48 atoms, 8 k-points, 8 steps): 32 s on 16 vCPUs (Intel Xeon)"}, {"method": "rVV10", "program": "VASP 6.6.1", "values": {"volume": 25.91, "a": 6.805, "b": 16.347, "c": 11.183, "β": 91.31}, "minus_measured": {"volume": 0.14, "a": 0.085, "b": 0.246, "c": -0.253, "β": 0.43}, "volume_above_measured_percent": 0.5}, {"method": "vdW-DF-cx", "program": "VASP 6.6.1", "values": {"volume": 25.68, "a": 6.713, "b": 16.125, "c": 11.387, "β": 90.73}, "minus_measured": {"volume": -0.09, "a": -0.007, "b": 0.024, "c": -0.049, "β": -0.15}, "volume_above_measured_percent": -0.4}, {"method": "vdW-DF2", "program": "VASP 6.6.1", "values": {"volume": 28.6, "a": 6.995, "b": 16.78, "c": 11.699, "β": 91.58}, "minus_measured": {"volume": 2.83, "a": 0.275, "b": 0.679, "c": 0.263, "β": 0.7}, "volume_above_measured_percent": 11.0}, {"method": "vdW-DF3-opt2", "program": "VASP 6.6.1", "values": {"volume": 25.44, "a": 6.728, "b": 16.177, "c": 11.219, "β": 90.94}, "minus_measured": {"volume": -0.33, "a": 0.008, "b": 0.076, "c": -0.217, "β": 0.06}, "volume_above_measured_percent": -1.3}], "meta-GGAs": [{"method": "LAK", "program": "VASP 6.6.1", "values": {"volume": 27.4, "a": 6.851, "b": 16.422, "c": 11.693, "β": 91.21}, "minus_measured": {"volume": 1.63, "a": 0.131, "b": 0.321, "c": 0.257, "β": 0.33}, "volume_above_measured_percent": 6.3}, {"method": "MS2", "program": "VASP 6.6.1", "values": {"volume": 28.84, "a": 6.768, "b": 16.302, "c": 12.547, "β": 91.13}, "minus_measured": {"volume": 3.07, "a": 0.048, "b": 0.201, "c": 1.111, "β": 0.25}, "volume_above_measured_percent": 11.9}, {"method": "OFR2", "program": "VASP 6.6.1", "values": {"volume": 27.19, "a": 6.748, "b": 16.217, "c": 11.927, "β": 90.72}, "minus_measured": {"volume": 1.42, "a": 0.028, "b": 0.116, "c": 0.491, "β": -0.16}, "volume_above_measured_percent": 5.5}, {"method": "revTPSS", "program": "VASP 6.6.1", "caution": "Some of these results are doubtful; see the notes after them.", "values": {"volume": 34.57, "a": 6.804, "b": 16.339, "c": 14.935, "β": 92.06}, "minus_measured": {"volume": 8.8, "a": 0.084, "b": 0.238, "c": 3.499, "β": 1.18}, "volume_above_measured_percent": 34.1}, {"method": "r²SCAN", "program": "our DFT code", "values": {"volume": 27.94, "a": 6.786, "b": 16.305, "c": 12.121, "β": 91.03}, "minus_measured": {"volume": 2.17, "a": 0.066, "b": 0.204, "c": 0.685, "β": 0.15}, "volume_above_measured_percent": 8.4, "vCPU_hours": 1.3, "longest_run": "Our DFT code, r²SCAN single point with band energies (48 atoms, 8 k-points, bands at 28 k-points): 2.0 min on 16 vCPUs (Intel Xeon)"}, {"method": "r²SCAN", "program": "VASP 6.6.1", "values": {"volume": 27.88, "a": 6.79, "b": 16.314, "c": 12.083, "β": 91.14}, "minus_measured": {"volume": 2.11, "a": 0.07, "b": 0.213, "c": 0.647, "β": 0.26}, "volume_above_measured_percent": 8.2}, {"method": "r²SCAN", "program": "ABINIT 10.8.3", "values": {"volume": 28.04, "a": 6.799, "b": 16.336, "c": 12.119, "β": 91.09}, "minus_measured": {"volume": 2.27, "a": 0.079, "b": 0.235, "c": 0.683, "β": 0.21}, "volume_above_measured_percent": 8.8}, {"method": "r²SCAN+D3", "program": "our DFT code", "values": {"volume": 25.87, "a": 6.724, "b": 16.124, "c": 11.455, "β": 90.81}, "minus_measured": {"volume": 0.1, "a": 0.004, "b": 0.023, "c": 0.019, "β": -0.07}, "volume_above_measured_percent": 0.4, "vCPU_hours": 1.0, "longest_run": "Our DFT code, r²SCAN+D3 relaxation (48 atoms, 8 k-points, 8 steps): 45 s on 16 vCPUs (AMD EPYC)"}, {"method": "r²SCAN+D4", "program": "our DFT code", "values": {"volume": 26.15, "a": 6.736, "b": 16.153, "c": 11.537, "β": 90.83}, "minus_measured": {"volume": 0.38, "a": 0.016, "b": 0.052, "c": 0.101, "β": -0.05}, "volume_above_measured_percent": 1.5, "vCPU_hours": 0.66, "H100_GPU_hours": 0.001, "longest_run": "Our DFT code, r²SCAN+D4 single point (48 atoms, 8 k-points, spin-polarised): 56 s on 4 vCPUs (Intel Xeon 6975P-C)"}, {"method": "r²SCAN+rVV10", "program": "our DFT code", "values": {"volume": 25.83, "a": 6.719, "b": 16.122, "c": 11.445, "β": 90.79}, "minus_measured": {"volume": 0.06, "a": -0.001, "b": 0.021, "c": 0.009, "β": -0.09}, "volume_above_measured_percent": 0.2, "vCPU_hours": 0.86, "longest_run": "Our DFT code, r²SCAN+rVV10 single point with band energies (48 atoms, 8 k-points, bands at 37 k-points): 73 s on 16 vCPUs (Intel Xeon)"}, {"method": "r²SCAN-L", "program": "VASP 6.6.1", "values": {"volume": 27.71, "a": 6.787, "b": 16.314, "c": 12.013, "β": 91.26}, "minus_measured": {"volume": 1.94, "a": 0.067, "b": 0.213, "c": 0.577, "β": 0.38}, "volume_above_measured_percent": 7.5}, {"method": "SCAN", "program": "VASP 6.6.1", "values": {"volume": 27.35, "a": 6.777, "b": 16.28, "c": 11.902, "β": 90.86}, "minus_measured": {"volume": 1.58, "a": 0.057, "b": 0.179, "c": 0.466, "β": -0.02}, "volume_above_measured_percent": 6.1}], "hybrid functionals": [{"method": "B3LYP", "program": "our DFT code", "caution": "Some of these results are doubtful; see the notes after them.", "values": {"volume": 51.58}, "minus_measured": {"volume": 25.81}, "volume_above_measured_percent": 100.1, "vCPU_hours": 11, "longest_run": "Our DFT code, B3LYP relaxation (48 atoms, 4 k-points, 18 steps): 14 min on 32 vCPUs (Intel Xeon)"}, {"method": "HSE06", "program": "our DFT code", "values": {"volume": 31.25, "a": 6.819, "b": 16.422, "c": 13.4, "β": 91.76}, "minus_measured": {"volume": 5.48, "a": 0.099, "b": 0.321, "c": 1.964, "β": 0.88}, "volume_above_measured_percent": 21.2, "vCPU_hours": 3.2, "longest_run": "Our DFT code, HSE06 relaxation (48 atoms, 4 k-points, 10 steps): 2.3 min on 32 vCPUs (AMD EPYC)"}, {"method": "HSE06", "program": "VASP 6.6.1", "values": {"volume": 30.4, "a": 6.816, "b": 16.416, "c": 13.051, "β": 92.35}, "minus_measured": {"volume": 4.63, "a": 0.096, "b": 0.315, "c": 1.615, "β": 1.47}, "volume_above_measured_percent": 17.9}, {"method": "HSE06+D3", "program": "our DFT code", "values": {"volume": 24.68, "a": 6.665, "b": 15.955, "c": 11.143, "β": 90.79}, "minus_measured": {"volume": -1.09, "a": -0.055, "b": -0.146, "c": -0.293, "β": -0.09}, "volume_above_measured_percent": -4.2, "vCPU_hours": 2.6, "longest_run": "Our DFT code, HSE06+D3 relaxation (48 atoms, 6 k-points, 6 steps): 2.4 min on 32 vCPUs (Intel Xeon)"}, {"method": "HSEsol", "program": "our DFT code", "values": {"volume": 27.53, "a": 6.727, "b": 16.159, "c": 12.161, "β": 91.17}, "minus_measured": {"volume": 1.76, "a": 0.007, "b": 0.058, "c": 0.725, "β": 0.29}, "volume_above_measured_percent": 6.8, "vCPU_hours": 12, "longest_run": "Our DFT code, HSEsol relaxation (48 atoms, 4 k-points, 9 steps): 19 min on 32 vCPUs (AMD EPYC)"}, {"method": "PBE0", "program": "our DFT code", "caution": "Some of these results are doubtful; see the notes after them.", "values": {"volume": 31.27, "a": 6.814, "b": 16.408, "c": 13.433, "β": 91.85}, "minus_measured": {"volume": 5.5, "a": 0.094, "b": 0.307, "c": 1.997, "β": 0.97}, "volume_above_measured_percent": 21.3, "vCPU_hours": 4.8, "longest_run": "Our DFT code, PBE0 relaxation (48 atoms, 4 k-points, 11 steps): 4.5 min on 32 vCPUs (Intel Xeon)"}, {"method": "r²SCAN0", "program": "our DFT code", "values": {"volume": 27.93, "a": 6.76, "b": 16.23, "c": 12.219, "β": 91.09}, "minus_measured": {"volume": 2.16, "a": 0.04, "b": 0.129, "c": 0.783, "β": 0.21}, "volume_above_measured_percent": 8.3, "vCPU_hours": 2.9, "longest_run": "Our DFT code, r²SCAN0 relaxation (48 atoms, 4 k-points, 8 steps): 2.1 min on 32 vCPUs (AMD EPYC)"}, {"method": "r²SCANh", "program": "our DFT code", "values": {"volume": 27.97, "a": 6.775, "b": 16.276, "c": 12.177, "β": 90.95}, "minus_measured": {"volume": 2.2, "a": 0.055, "b": 0.175, "c": 0.741, "β": 0.07}, "volume_above_measured_percent": 8.5, "vCPU_hours": 2.6, "longest_run": "Our DFT code, r²SCANh relaxation (48 atoms, 4 k-points, 8 steps): 1.9 min on 32 vCPUs (Intel Xeon)"}]}, "notes_on_the_results": {"notes_on_several_methods": [{"methods": ["AM05", "BLYP", "PBE", "revPBE", "RPBE", "revTPSS", "B3LYP", "HSE06 in our DFT code", "PBE0"], "note": "Its relaxation moved far from the starting structure, so its bonding may differ from the real crystal's."}, {"methods": ["AM05", "BLYP", "PBE", "revPBE", "RPBE", "revTPSS", "B3LYP", "HSE06 in our DFT code", "PBE0"], "note": "Its layers, chains or molecules are all but unbound in this functional, so its volume probably depends on where the relaxation stopped."}]}}